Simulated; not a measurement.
{"formula": "Li2S", "space_group": "Fm-3m", "property": "cell", "units": {"volume": "Å³ per atom", "a": "Å"}, "notes": ["The measured volume is a single paper's, mostly at room temperature, and other papers' can differ from it by 1 or 2%.", "A calculated cell leaves out zero-point and thermal expansion, unless its method names them.", "The starting structure is a measured one from the Crystallography Open Database, with 3 atoms in the primitive cell.", "A method without structure_from relaxed the crystal itself. Its time sums all of its runs on this crystal, with any search of magnetic orders. A method with structure_from starts from that ground state, whose runs its time leaves out, and so does one with relaxed_again_from, which then relaxes the crystal by its own method. Runs on elements and free atoms, which many crystals share, are mostly left out too. Machines differ, so like runs' times can differ severalfold. K-points are counted before symmetry."], "measured": [{"quantity": "volume", "value": 15.62, "conditions": "at an unlisted temperature", "source": "Solid State Ionics, Proc. Symp. A2 Int. Conf. Adv. Mater. 1991, 325, 1992; COD 1539542"}, {"quantity": "a", "value": 5.723, "conditions": "at an unlisted temperature", "source": "Solid State Ionics, Proc. Symp. A2 Int. Conf. Adv. Mater. 1991, 325, 1992; COD 1539542"}], "calculated": {"learned potentials": [{"method": "MACE-MPA-0 (a learned potential that was trained on PBE), at its own relaxed structure and not DFT's", "program": "UPET 0.3.1; MACE 0.3.16; ASE 3.30", "calculation": "a look by learned potentials", "values": {"volume": 15.67}, "minus_measured": {"volume": 0.05}, "vCPU_hours": 0.26, "longest_run": "The learned potentials MACE-MPA-0, PET-MAD, PET-OMat and PET-OMATPES, relaxation in each (32 atoms): 1.9 min on 4 vCPUs (AMD EPYC)", "time_is_shared_with": ["PET-MAD", "PET-OMATPES", "PET-OMat"]}, {"method": "PET-MAD (a learned potential that was trained on r²SCAN), at its own relaxed structure and not DFT's", "program": "UPET 0.3.1; MACE 0.3.16; ASE 3.30", "calculation": "a look by learned potentials", "values": {"volume": 15.35}, "minus_measured": {"volume": -0.27}, "vCPU_hours": 0.26, "longest_run": "The learned potentials MACE-MPA-0, PET-MAD, PET-OMat and PET-OMATPES, relaxation in each (32 atoms): 1.9 min on 4 vCPUs (AMD EPYC)", "time_is_shared_with": ["PET-OMATPES", "PET-OMat", "MACE-MPA-0"]}, {"method": "PET-OMat (a learned potential that was trained on PBE), at its own relaxed structure and not DFT's", "program": "UPET 0.3.1; MACE 0.3.16; ASE 3.30", "calculation": "a look by learned potentials", "values": {"volume": 15.41}, "minus_measured": {"volume": -0.21}, "vCPU_hours": 0.26, "longest_run": "The learned potentials MACE-MPA-0, PET-MAD, PET-OMat and PET-OMATPES, relaxation in each (32 atoms): 1.9 min on 4 vCPUs (AMD EPYC)", "time_is_shared_with": ["PET-MAD", "PET-OMATPES", "MACE-MPA-0"]}, {"method": "PET-OMATPES (a learned potential that was trained on r²SCAN), at its own relaxed structure and not DFT's", "program": "UPET 0.3.1; MACE 0.3.16; ASE 3.30", "calculation": "a look by learned potentials", "values": {"volume": 15.22}, "minus_measured": {"volume": -0.4}, "vCPU_hours": 0.26, "longest_run": "The learned potentials MACE-MPA-0, PET-MAD, PET-OMat and PET-OMATPES, relaxation in each (32 atoms): 1.9 min on 4 vCPUs (AMD EPYC)", "time_is_shared_with": ["PET-MAD", "PET-OMat", "MACE-MPA-0"]}], "the local density approximation": [{"method": "LDA", "program": "our DFT code", "values": {"volume": 14.38, "a": 5.568}, "minus_measured": {"volume": -1.24, "a": -0.155}, "volume_above_measured_percent": -7.9, "vCPU_hours": 0.026, "longest_run": "Our DFT code, LDA relaxation (3 atoms, 6×6×6 k-mesh, 4 steps): 4 s on 4 vCPUs (Intel Xeon)"}], "GGAs": [{"method": "AM05", "program": "VASP 6.6.1", "values": {"volume": 15.31, "a": 5.685}, "minus_measured": {"volume": -0.31, "a": -0.038}, "volume_above_measured_percent": -2.0}, {"method": "BLYP", "program": "our DFT code", "values": {"volume": 15.95, "a": 5.762}, "minus_measured": {"volume": 0.33, "a": 0.039}, "volume_above_measured_percent": 2.1, "vCPU_hours": 0.019, "longest_run": "Our DFT code, BLYP single point (3 atoms, 6×6×6 k-mesh, spin-polarised): 4 s on 4 vCPUs (Intel Xeon)"}, {"method": "PBE", "program": "VASP 6.6.1", "values": {"volume": 15.5, "a": 5.709}, "minus_measured": {"volume": -0.12, "a": -0.014}, "volume_above_measured_percent": -0.7}, {"method": "PBE", "program": "our DFT code", "values": {"volume": 15.48, "a": 5.706}, "minus_measured": {"volume": -0.14, "a": -0.017}, "volume_above_measured_percent": -0.9, "vCPU_hours": 0.019, "longest_run": "Our DFT code, PBE relaxation (3 atoms, 6×6×6 k-mesh, 4 steps): 4 s on 4 vCPUs (Intel Xeon)"}, {"method": "PBEsol", "program": "our DFT code", "values": {"volume": 15.07, "a": 5.655}, "minus_measured": {"volume": -0.55, "a": -0.068}, "volume_above_measured_percent": -3.5, "vCPU_hours": 0.033, "longest_run": "Our DFT code, PBEsol single point with band energies (3 atoms, 6×6×6 k-mesh, bands at 6 k-points): 10 s on 4 vCPUs (Intel Xeon)"}, {"method": "PBEsol", "program": "VASP 6.6.1", "values": {"volume": 15.04, "a": 5.651}, "minus_measured": {"volume": -0.58, "a": -0.072}, "volume_above_measured_percent": -3.7}, {"method": "revPBE", "program": "our DFT code", "values": {"volume": 16.05, "a": 5.776}, "minus_measured": {"volume": 0.43, "a": 0.053}, "volume_above_measured_percent": 2.8, "vCPU_hours": 0.019, "longest_run": "Our DFT code, revPBE relaxation (3 atoms, 6×6×6 k-mesh, 4 steps): 4 s on 4 vCPUs (Intel Xeon)"}, {"method": "RPBE", "program": "our DFT code", "values": {"volume": 16.13, "a": 5.784}, "minus_measured": {"volume": 0.51, "a": 0.061}, "volume_above_measured_percent": 3.2, "vCPU_hours": 0.026, "longest_run": "Our DFT code, RPBE single point with band energies (3 atoms, 6×6×6 k-mesh, bands at 6 k-points): 7 s on 4 vCPUs (Intel Xeon)"}], "GGAs with dispersion forces": [{"method": "BEEF-vdW", "program": "VASP 6.6.1", "values": {"volume": 15.49, "a": 5.707}, "minus_measured": {"volume": -0.13, "a": -0.016}, "volume_above_measured_percent": -0.8}, {"method": "optB86b-vdW", "program": "VASP 6.6.1", "values": {"volume": 15.26, "a": 5.679}, "minus_measured": {"volume": -0.36, "a": -0.044}, "volume_above_measured_percent": -2.3}, {"method": "optB88-vdW", "program": "VASP 6.6.1", "values": {"volume": 15.32, "a": 5.686}, "minus_measured": {"volume": -0.3, "a": -0.037}, "volume_above_measured_percent": -1.9}, {"method": "PBE+D3", "program": "our DFT code", "values": {"volume": 14.39, "a": 5.569}, "minus_measured": {"volume": -1.23, "a": -0.154}, "volume_above_measured_percent": -7.8, "vCPU_hours": 0.028, "longest_run": "Our DFT code, PBE+D3 single point (3 atoms, 1,024 k-points): 6 s on 4 vCPUs (Intel Xeon)"}, {"method": "rev-vdW-DF2", "program": "VASP 6.6.1", "values": {"volume": 15.26, "a": 5.679}, "minus_measured": {"volume": -0.36, "a": -0.044}, "volume_above_measured_percent": -2.3}, {"method": "revPBE+D3", "program": "our DFT code", "values": {"volume": 13.86, "a": 5.499}, "minus_measured": {"volume": -1.76, "a": -0.224}, "volume_above_measured_percent": -11.3, "vCPU_hours": 0.037, "longest_run": "Our DFT code, revPBE+D3 single point with band energies (3 atoms, 6×6×6 k-mesh, bands at 17 k-points): 10 s on 4 vCPUs (Intel Xeon)"}, {"method": "rVV10", "program": "VASP 6.6.1", "values": {"volume": 15.39, "a": 5.695}, "minus_measured": {"volume": -0.23, "a": -0.028}, "volume_above_measured_percent": -1.4}, {"method": "vdW-DF-cx", "program": "VASP 6.6.1", "values": {"volume": 15.49, "a": 5.707}, "minus_measured": {"volume": -0.13, "a": -0.016}, "volume_above_measured_percent": -0.8}, {"method": "vdW-DF2", "program": "VASP 6.6.1", "values": {"volume": 15.85, "a": 5.751}, "minus_measured": {"volume": 0.23, "a": 0.028}, "volume_above_measured_percent": 1.5}, {"method": "vdW-DF3-opt2", "program": "VASP 6.6.1", "values": {"volume": 15.14, "a": 5.664}, "minus_measured": {"volume": -0.48, "a": -0.059}, "volume_above_measured_percent": -3.1}], "meta-GGAs": [{"method": "LAK", "program": "VASP 6.6.1", "values": {"volume": 15.36, "a": 5.691}, "minus_measured": {"volume": -0.26, "a": -0.032}, "volume_above_measured_percent": -1.7}, {"method": "MS2", "program": "VASP 6.6.1", "values": {"volume": 14.96, "a": 5.641}, "minus_measured": {"volume": -0.66, "a": -0.082}, "volume_above_measured_percent": -4.3}, {"method": "r²SCAN", "program": "our DFT code", "values": {"volume": 15.35, "a": 5.69}, "minus_measured": {"volume": -0.27, "a": -0.033}, "volume_above_measured_percent": -1.7, "vCPU_hours": 0.021, "longest_run": "Our DFT code, r²SCAN single point with band energies (3 atoms, 6×6×6 k-mesh, bands at 5 k-points): 6 s on 4 vCPUs (Intel Xeon)"}, {"method": "r²SCAN", "program": "VASP 6.6.1", "values": {"volume": 15.36, "a": 5.691}, "minus_measured": {"volume": -0.26, "a": -0.032}, "volume_above_measured_percent": -1.7}, {"method": "r²SCAN", "program": "ABINIT 10.8.3", "values": {"volume": 15.4, "a": 5.697}, "minus_measured": {"volume": -0.22, "a": -0.026}, "volume_above_measured_percent": -1.4}, {"method": "r²SCAN+D3", "program": "our DFT code", "values": {"volume": 14.88, "a": 5.631}, "minus_measured": {"volume": -0.74, "a": -0.092}, "volume_above_measured_percent": -4.7, "vCPU_hours": 0.03, "longest_run": "Our DFT code, r²SCAN+D3 single point with band energies (3 atoms, 6×6×6 k-mesh, bands at 68 k-points): 5 s on 4 vCPUs (Intel Xeon)"}, {"method": "r²SCAN+D4", "program": "our DFT code", "values": {"volume": 15.2, "a": 5.671}, "minus_measured": {"volume": -0.42, "a": -0.052}, "volume_above_measured_percent": -2.7, "vCPU_hours": 0.027, "longest_run": "Our DFT code, r²SCAN+D4 single point with band energies (3 atoms, 6×6×6 k-mesh, bands at 5 k-points): 8 s on 4 vCPUs (Intel Xeon)"}, {"method": "r²SCAN+rVV10", "program": "our DFT code", "values": {"volume": 15.21, "a": 5.673}, "minus_measured": {"volume": -0.41, "a": -0.05}, "volume_above_measured_percent": -2.6, "vCPU_hours": 0.029, "longest_run": "Our DFT code, r²SCAN+rVV10 single point (3 atoms, 9×9×9 k-mesh): 7 s on 4 vCPUs (Intel Xeon)"}, {"method": "SCAN", "program": "VASP 6.6.1", "values": {"volume": 15.29, "a": 5.682}, "minus_measured": {"volume": -0.33, "a": -0.041}, "volume_above_measured_percent": -2.1}], "hybrid functionals": [{"method": "B3LYP", "program": "our DFT code", "values": {"volume": 15.61, "a": 5.721}, "minus_measured": {"volume": -0.01, "a": -0.002}, "volume_above_measured_percent": -0.1, "vCPU_hours": 0.073, "longest_run": "Our DFT code, B3LYP relaxation (3 atoms, 4×4×4 k-mesh, 5 steps): 6 s on 16 vCPUs (AMD EPYC)"}, {"method": "HSE06", "program": "our DFT code", "values": {"volume": 15.23, "a": 5.675}, "minus_measured": {"volume": -0.39, "a": -0.048}, "volume_above_measured_percent": -2.5, "vCPU_hours": 0.08, "longest_run": "Our DFT code, HSE06 relaxation (3 atoms, 4×4×4 k-mesh, 4 steps): 8 s on 16 vCPUs (AMD EPYC)"}, {"method": "HSE06", "program": "VASP 6.6.1", "values": {"volume": 15.3, "a": 5.684}, "minus_measured": {"volume": -0.32, "a": -0.039}, "volume_above_measured_percent": -2.0}, {"method": "HSE06+D3", "program": "our DFT code", "values": {"volume": 14.07, "a": 5.527}, "minus_measured": {"volume": -1.55, "a": -0.196}, "volume_above_measured_percent": -9.9, "vCPU_hours": 0.1, "longest_run": "Our DFT code, HSE06+D3 relaxation (3 atoms, 4×4×4 k-mesh, 5 steps): 9 s on 16 vCPUs (Intel Xeon)"}, {"method": "HSEsol", "program": "our DFT code", "values": {"volume": 14.96, "a": 5.641}, "minus_measured": {"volume": -0.66, "a": -0.082}, "volume_above_measured_percent": -4.2, "vCPU_hours": 0.1, "longest_run": "Our DFT code, HSEsol single point with band energies (3 atoms, 5×5×5 k-mesh, bands at 2 k-points): 12 s on 16 vCPUs (AMD EPYC)"}, {"method": "PBE0", "program": "our DFT code", "values": {"volume": 15.22, "a": 5.674}, "minus_measured": {"volume": -0.4, "a": -0.049}, "volume_above_measured_percent": -2.5, "vCPU_hours": 0.08, "longest_run": "Our DFT code, PBE0 relaxation (3 atoms, 4×4×4 k-mesh, 4 steps): 8 s on 16 vCPUs (AMD EPYC)"}, {"method": "r²SCAN0", "program": "our DFT code", "values": {"volume": 15.2, "a": 5.671}, "minus_measured": {"volume": -0.42, "a": -0.052}, "volume_above_measured_percent": -2.7, "vCPU_hours": 0.072, "longest_run": "Our DFT code, r²SCAN0 relaxation (3 atoms, 4×4×4 k-mesh, 4 steps): 6 s on 16 vCPUs (AMD EPYC)"}, {"method": "r²SCANh", "program": "our DFT code", "values": {"volume": 15.3, "a": 5.684}, "minus_measured": {"volume": -0.32, "a": -0.039}, "volume_above_measured_percent": -2.0, "vCPU_hours": 0.056, "longest_run": "Our DFT code, r²SCAN single point (3 atoms, 6×6×6 k-mesh, spin-polarised): 4 s on 4 vCPUs (Intel Xeon)"}]}, "without_a_value": [{"methods": ["revTPSS in VASP"], "why": "Our set-up doesn't run it."}, {"methods": ["r²SCAN-L in VASP"], "why": "Our set-up doesn't run it."}, {"methods": ["OFR2 in VASP"], "why": "Our set-up doesn't run it."}]}